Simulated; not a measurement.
{"formula": "Na2ZnGe2Se6", "space_group": "I4/mcm", "property": "cell", "units": {"volume": "Å³ per atom", "a": "Å", "c": "Å"}, "notes": ["The measured volume is a single paper's, mostly at room temperature, and other papers' can differ from it by 1 or 2%.", "A calculated cell leaves out zero-point and thermal expansion, unless its method names them.", "The starting structure is a measured one from the Crystallography Open Database, with 22 atoms in the primitive cell.", "A method without structure_from relaxed the crystal itself. Its time sums all of its runs on this crystal, with any search of magnetic orders. A method with structure_from starts from that ground state, whose runs its time leaves out, and so does one with relaxed_again_from, which then relaxes the crystal by its own method. Runs on elements and free atoms, which many crystals share, are mostly left out too. Machines differ, so like runs' times can differ severalfold. K-points are counted before symmetry."], "measured": [{"quantity": "volume", "value": 25.62, "conditions": "at an unlisted temperature", "source": "Zhou et al., Dalton Transactions, 2016; COD 7038847"}, {"quantity": "a", "value": 7.757, "conditions": "at an unlisted temperature", "source": "Zhou et al., Dalton Transactions, 2016; COD 7038847"}, {"quantity": "c", "value": 18.734, "conditions": "at an unlisted temperature", "source": "Zhou et al., Dalton Transactions, 2016; COD 7038847"}], "calculated": {"the local density approximation": [{"method": "LDA", "program": "our DFT code", "values": {"volume": 23.91, "a": 7.566, "c": 18.381}, "minus_measured": {"volume": -1.71, "a": -0.191, "c": -0.353}, "volume_above_measured_percent": -6.7, "vCPU_hours": 0.16, "longest_run": "Our DFT code, LDA relaxation (22 atoms, 3×3×3 k-mesh, 7 steps): 29 s on 4 vCPUs (AMD EPYC)"}], "GGAs": [{"method": "AM05", "program": "VASP 6.6.1", "values": {"volume": 26.61, "a": 7.895, "c": 18.784}, "minus_measured": {"volume": 0.99, "a": 0.138, "c": 0.05}, "volume_above_measured_percent": 3.9}, {"method": "BLYP", "program": "our DFT code", "values": {"volume": 30.17, "a": 8.229, "c": 19.605}, "minus_measured": {"volume": 4.55, "a": 0.472, "c": 0.871}, "volume_above_measured_percent": 17.8, "vCPU_hours": 0.2, "longest_run": "Our DFT code, BLYP relaxation (22 atoms, 16 k-points, 6 steps): 31 s on 4 vCPUs (AMD EPYC)"}, {"method": "PBE", "program": "VASP 6.6.1", "values": {"volume": 27.71, "a": 7.993, "c": 19.084}, "minus_measured": {"volume": 2.09, "a": 0.236, "c": 0.35}, "volume_above_measured_percent": 8.2}, {"method": "PBE", "program": "our DFT code", "values": {"volume": 27.54, "a": 7.975, "c": 19.05}, "minus_measured": {"volume": 1.92, "a": 0.218, "c": 0.316}, "volume_above_measured_percent": 7.5, "vCPU_hours": 0.16, "longest_run": "Our DFT code, PBE relaxation (22 atoms, 16 k-points, 7 steps): 29 s on 4 vCPUs (AMD EPYC)"}, {"method": "PBEsol", "program": "our DFT code", "values": {"volume": 25.31, "a": 7.734, "c": 18.62}, "minus_measured": {"volume": -0.31, "a": -0.023, "c": -0.114}, "volume_above_measured_percent": -1.2, "vCPU_hours": 0.16, "longest_run": "Our DFT code, PBEsol relaxation (22 atoms, 16 k-points, 8 steps): 29 s on 4 vCPUs (AMD EPYC)"}, {"method": "PBEsol", "program": "VASP 6.6.1", "values": {"volume": 25.38, "a": 7.739, "c": 18.646}, "minus_measured": {"volume": -0.24, "a": -0.018, "c": -0.088}, "volume_above_measured_percent": -0.9}, {"method": "revPBE", "program": "our DFT code", "values": {"volume": 29.42, "a": 8.189, "c": 19.303}, "minus_measured": {"volume": 3.8, "a": 0.432, "c": 0.569}, "volume_above_measured_percent": 14.8, "vCPU_hours": 0.27, "longest_run": "Our DFT code, revPBE single point with band energies (22 atoms, 16 k-points, bands at 32 k-points): 34 s on 16 vCPUs (Intel Xeon)"}, {"method": "RPBE", "program": "our DFT code", "values": {"volume": 29.88, "a": 8.236, "c": 19.384}, "minus_measured": {"volume": 4.26, "a": 0.479, "c": 0.65}, "volume_above_measured_percent": 16.6, "vCPU_hours": 0.18, "longest_run": "Our DFT code, RPBE relaxation (22 atoms, 16 k-points, 7 steps): 31 s on 4 vCPUs (AMD EPYC)"}], "GGAs with dispersion forces": [{"method": "BEEF-vdW", "program": "VASP 6.6.1", "values": {"volume": 27.78, "a": 7.98, "c": 19.194}, "minus_measured": {"volume": 2.16, "a": 0.223, "c": 0.46}, "volume_above_measured_percent": 8.4}, {"method": "optB86b-vdW", "program": "VASP 6.6.1", "values": {"volume": 25.78, "a": 7.761, "c": 18.833}, "minus_measured": {"volume": 0.16, "a": 0.004, "c": 0.099}, "volume_above_measured_percent": 0.6}, {"method": "optB88-vdW", "program": "VASP 6.6.1", "values": {"volume": 26.29, "a": 7.808, "c": 18.975}, "minus_measured": {"volume": 0.67, "a": 0.051, "c": 0.241}, "volume_above_measured_percent": 2.6}, {"method": "PBE+D3", "program": "our DFT code", "values": {"volume": 24.94, "a": 7.665, "c": 18.68}, "minus_measured": {"volume": -0.68, "a": -0.092, "c": -0.054}, "volume_above_measured_percent": -2.6, "vCPU_hours": 0.2, "longest_run": "Our DFT code, PBE+D3 relaxation (22 atoms, 16 k-points, 6 steps): 27 s on 4 vCPUs (AMD EPYC)"}, {"method": "rev-vdW-DF2", "program": "VASP 6.6.1", "values": {"volume": 25.99, "a": 7.785, "c": 18.869}, "minus_measured": {"volume": 0.37, "a": 0.028, "c": 0.135}, "volume_above_measured_percent": 1.5}, {"method": "revPBE+D3", "program": "our DFT code", "values": {"volume": 24.16, "a": 7.569, "c": 18.557}, "minus_measured": {"volume": -1.46, "a": -0.188, "c": -0.177}, "volume_above_measured_percent": -5.7, "vCPU_hours": 0.18, "longest_run": "Our DFT code, revPBE+D3 relaxation (22 atoms, 16 k-points, 7 steps): 27 s on 4 vCPUs (AMD EPYC)"}, {"method": "rVV10", "program": "VASP 6.6.1", "values": {"volume": 26.69, "a": 7.844, "c": 19.091}, "minus_measured": {"volume": 1.07, "a": 0.087, "c": 0.357}, "volume_above_measured_percent": 4.2}, {"method": "vdW-DF-cx", "program": "VASP 6.6.1", "values": {"volume": 25.38, "a": 7.724, "c": 18.716}, "minus_measured": {"volume": -0.24, "a": -0.033, "c": -0.018}, "volume_above_measured_percent": -1.0}, {"method": "vdW-DF2", "program": "VASP 6.6.1", "values": {"volume": 29.26, "a": 8.085, "c": 19.693}, "minus_measured": {"volume": 3.64, "a": 0.328, "c": 0.959}, "volume_above_measured_percent": 14.2}, {"method": "vdW-DF3-opt2", "program": "VASP 6.6.1", "values": {"volume": 25.66, "a": 7.746, "c": 18.817}, "minus_measured": {"volume": 0.04, "a": -0.011, "c": 0.083}, "volume_above_measured_percent": 0.1}], "meta-GGAs": [{"method": "LAK", "program": "VASP 6.6.1", "values": {"volume": 27.64, "a": 7.967, "c": 19.163}, "minus_measured": {"volume": 2.02, "a": 0.21, "c": 0.429}, "volume_above_measured_percent": 7.9}, {"method": "MS2", "program": "VASP 6.6.1", "values": {"volume": 26.05, "a": 7.815, "c": 18.767}, "minus_measured": {"volume": 0.43, "a": 0.058, "c": 0.033}, "volume_above_measured_percent": 1.7}, {"method": "OFR2", "program": "VASP 6.6.1", "values": {"volume": 25.34, "a": 7.725, "c": 18.684}, "minus_measured": {"volume": -0.28, "a": -0.032, "c": -0.05}, "volume_above_measured_percent": -1.1}, {"method": "revTPSS", "program": "VASP 6.6.1", "values": {"volume": 26.07, "a": 7.815, "c": 18.781}, "minus_measured": {"volume": 0.45, "a": 0.058, "c": 0.047}, "volume_above_measured_percent": 1.8}, {"method": "r²SCAN", "program": "our DFT code", "values": {"volume": 26.51, "a": 7.866, "c": 18.854}, "minus_measured": {"volume": 0.89, "a": 0.109, "c": 0.12}, "volume_above_measured_percent": 3.5, "vCPU_hours": 0.12, "longest_run": "Our DFT code, r²SCAN single point (22 atoms, 16 k-points, spin-polarised): 16 s on 4 vCPUs (AMD EPYC)"}, {"method": "r²SCAN", "program": "VASP 6.6.1", "values": {"volume": 26.45, "a": 7.853, "c": 18.868}, "minus_measured": {"volume": 0.83, "a": 0.096, "c": 0.134}, "volume_above_measured_percent": 3.2}, {"method": "r²SCAN", "program": "ABINIT 10.8.3", "values": {"volume": 26.58, "a": 7.872, "c": 18.874}, "minus_measured": {"volume": 0.96, "a": 0.115, "c": 0.14}, "volume_above_measured_percent": 3.8}, {"method": "r²SCAN+D3", "program": "our DFT code", "values": {"volume": 25.41, "a": 7.73, "c": 18.708}, "minus_measured": {"volume": -0.21, "a": -0.027, "c": -0.026}, "volume_above_measured_percent": -0.8, "vCPU_hours": 0.25, "longest_run": "Our DFT code, r²SCAN+D3 relaxation (22 atoms, 16 k-points, 7 steps): 35 s on 4 vCPUs (AMD EPYC)"}, {"method": "r²SCAN+D4", "program": "our DFT code", "values": {"volume": 25.73, "a": 7.77, "c": 18.75}, "minus_measured": {"volume": 0.11, "a": 0.013, "c": 0.016}, "volume_above_measured_percent": 0.4, "vCPU_hours": 0.2, "longest_run": "Our DFT code, r²SCAN+D4 relaxation (22 atoms, 16 k-points, 7 steps): 34 s on 4 vCPUs (AMD EPYC)"}, {"method": "r²SCAN+rVV10", "program": "our DFT code", "values": {"volume": 25.52, "a": 7.745, "c": 18.72}, "minus_measured": {"volume": -0.1, "a": -0.012, "c": -0.014}, "volume_above_measured_percent": -0.4, "vCPU_hours": 0.24, "longest_run": "Our DFT code, r²SCAN+rVV10 single point with band energies (22 atoms, 3×3×3 k-mesh, bands at 17 k-points): 18 s on 16 vCPUs (Intel Xeon)"}, {"method": "r²SCAN-L", "program": "VASP 6.6.1", "values": {"volume": 26.4, "a": 7.836, "c": 18.919}, "minus_measured": {"volume": 0.78, "a": 0.079, "c": 0.185}, "volume_above_measured_percent": 3.1}, {"method": "SCAN", "program": "VASP 6.6.1", "values": {"volume": 26.16, "a": 7.825, "c": 18.796}, "minus_measured": {"volume": 0.54, "a": 0.068, "c": 0.062}, "volume_above_measured_percent": 2.1}], "hybrid functionals": [{"method": "B3LYP", "program": "our DFT code", "values": {"volume": 29.1, "a": 8.13, "c": 19.37}, "minus_measured": {"volume": 3.48, "a": 0.373, "c": 0.636}, "volume_above_measured_percent": 13.6, "vCPU_hours": 1.4, "longest_run": "Our DFT code, B3LYP single point with band energies (22 atoms, 16 k-points, bands at 3 k-points): 2.7 min on 16 vCPUs (Intel Xeon)"}, {"method": "HSE06", "program": "our DFT code", "values": {"volume": 27.06, "a": 7.927, "c": 18.948}, "minus_measured": {"volume": 1.44, "a": 0.17, "c": 0.214}, "volume_above_measured_percent": 5.6, "vCPU_hours": 0.98, "longest_run": "Our DFT code, HSE06 relaxation (22 atoms, 9 k-points, 7 steps): 96 s on 16 vCPUs (AMD EPYC)"}, {"method": "HSE06", "program": "VASP 6.6.1", "values": {"volume": 27.05, "a": 7.924, "c": 18.958}, "minus_measured": {"volume": 1.43, "a": 0.167, "c": 0.224}, "volume_above_measured_percent": 5.6}, {"method": "HSE06+D3", "program": "our DFT code", "values": {"volume": 24.19, "a": 7.574, "c": 18.552}, "minus_measured": {"volume": -1.43, "a": -0.183, "c": -0.182}, "volume_above_measured_percent": -5.6, "vCPU_hours": 1.2, "longest_run": "Our DFT code, HSE06 single point with band energies (22 atoms, 3×3×3 k-mesh, bands at 5 k-points): 92 s on 16 vCPUs (Intel Xeon)"}, {"method": "HSEsol", "program": "our DFT code", "values": {"volume": 25.61, "a": 7.765, "c": 18.689}, "minus_measured": {"volume": -0.01, "a": 0.008, "c": -0.045}, "volume_above_measured_percent": 0.0, "vCPU_hours": 2.2, "longest_run": "Our DFT code, HSEsol relaxation (22 atoms, 9 k-points, 6 steps): 4.0 min on 16 vCPUs (AMD EPYC)"}, {"method": "PBE0", "program": "our DFT code", "values": {"volume": 26.97, "a": 7.916, "c": 18.933}, "minus_measured": {"volume": 1.35, "a": 0.159, "c": 0.199}, "volume_above_measured_percent": 5.3, "vCPU_hours": 0.94, "longest_run": "Our DFT code, PBE0 single point with band energies (22 atoms, 16 k-points, bands at 3 k-points): 87 s on 16 vCPUs (Intel Xeon)"}, {"method": "r²SCAN0", "program": "our DFT code", "values": {"volume": 26.42, "a": 7.858, "c": 18.821}, "minus_measured": {"volume": 0.8, "a": 0.101, "c": 0.087}, "volume_above_measured_percent": 3.1, "vCPU_hours": 0.9, "longest_run": "Our DFT code, r²SCAN0 relaxation (22 atoms, 9 k-points, 5 steps): 82 s on 16 vCPUs (Intel Xeon)"}, {"method": "r²SCANh", "program": "our DFT code", "values": {"volume": 26.48, "a": 7.864, "c": 18.839}, "minus_measured": {"volume": 0.86, "a": 0.107, "c": 0.105}, "volume_above_measured_percent": 3.4, "vCPU_hours": 0.99, "longest_run": "Our DFT code, r²SCANh single point with band energies (22 atoms, 16 k-points, bands at 3 k-points): 2.0 min on 16 vCPUs (Intel Xeon)"}]}}